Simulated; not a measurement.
{"formula": "ZnBr2", "space_group": "I4_1/acd", "property": "cell", "units": {"volume": "Å³ per atom", "a": "Å", "c": "Å"}, "notes": ["The measured volume is a single paper's, mostly at room temperature, and other papers' can differ from it by 1 or 2%.", "A calculated cell leaves out zero-point and thermal expansion, unless its method names them.", "The starting structure is a measured one from the Crystallography Open Database, with 48 atoms in the primitive cell.", "A method without structure_from relaxed the crystal itself. Its time sums all of its runs on this crystal, with any search of magnetic orders. A method with structure_from starts from that ground state, whose runs its time leaves out, and so does one with relaxed_again_from, which then relaxes the crystal by its own method. Runs on elements and free atoms, which many crystals share, are mostly left out too. Machines differ, so like runs' times can differ severalfold. K-points are counted before symmetry."], "caution": "Some of these results are doubtful; see the notes after them.", "measured": [{"quantity": "volume", "value": 29.42, "conditions": "at an unlisted temperature", "source": "Zeitschrift für Kristallographie 166, 189, 1984; COD 8104393"}, {"quantity": "a", "value": 11.389, "conditions": "at an unlisted temperature", "source": "Zeitschrift für Kristallographie 166, 189, 1984; COD 8104393"}, {"quantity": "c", "value": 21.773, "conditions": "at an unlisted temperature", "source": "Zeitschrift für Kristallographie 166, 189, 1984; COD 8104393"}], "calculated": {"learned potentials": [{"method": "MACE-MPA-0 (a learned potential that was trained on PBE), at its own relaxed structure and not DFT's", "program": "UPET 0.3.1; MACE 0.3.16; ASE 3.30", "calculation": "a look by learned potentials", "values": {"volume": 36.17}, "minus_measured": {"volume": 6.75}, "vCPU_hours": 0.33, "longest_run": "The learned potentials MACE-MPA-0, PET-MAD, PET-OMat and PET-OMATPES, relaxation in each (48 atoms): 60 s on 4 vCPUs (AMD EPYC)", "time_is_shared_with": ["PET-MAD", "PET-OMATPES", "PET-OMat"]}, {"method": "PET-MAD (a learned potential that was trained on r²SCAN), at its own relaxed structure and not DFT's", "program": "UPET 0.3.1; MACE 0.3.16; ASE 3.30", "calculation": "a look by learned potentials", "values": {"volume": 31.56}, "minus_measured": {"volume": 2.14}, "vCPU_hours": 0.33, "longest_run": "The learned potentials MACE-MPA-0, PET-MAD, PET-OMat and PET-OMATPES, relaxation in each (48 atoms): 60 s on 4 vCPUs (AMD EPYC)", "time_is_shared_with": ["PET-OMATPES", "PET-OMat", "MACE-MPA-0"]}, {"method": "PET-OMat (a learned potential that was trained on PBE), at its own relaxed structure and not DFT's", "program": "UPET 0.3.1; MACE 0.3.16; ASE 3.30", "calculation": "a look by learned potentials", "values": {"volume": 36.84}, "minus_measured": {"volume": 7.42}, "vCPU_hours": 0.33, "longest_run": "The learned potentials MACE-MPA-0, PET-MAD, PET-OMat and PET-OMATPES, relaxation in each (48 atoms): 60 s on 4 vCPUs (AMD EPYC)", "time_is_shared_with": ["PET-MAD", "PET-OMATPES", "MACE-MPA-0"]}, {"method": "PET-OMATPES (a learned potential that was trained on r²SCAN), at its own relaxed structure and not DFT's", "program": "UPET 0.3.1; MACE 0.3.16; ASE 3.30", "calculation": "a look by learned potentials", "values": {"volume": 31.02}, "minus_measured": {"volume": 1.6}, "vCPU_hours": 0.33, "longest_run": "The learned potentials MACE-MPA-0, PET-MAD, PET-OMat and PET-OMATPES, relaxation in each (48 atoms): 60 s on 4 vCPUs (AMD EPYC)", "time_is_shared_with": ["PET-MAD", "PET-OMat", "MACE-MPA-0"]}], "the local density approximation": [{"method": "LDA", "program": "our DFT code", "values": {"volume": 26.63, "a": 10.918, "c": 21.446}, "minus_measured": {"volume": -2.79, "a": -0.471, "c": -0.327}, "volume_above_measured_percent": -9.5, "vCPU_hours": 0.93, "longest_run": "Our DFT code, LDA single point (48 atoms, 2×2×2 k-mesh, spin-polarised): 72 s on 4 vCPUs (Intel Xeon)"}], "GGAs": [{"method": "BLYP", "program": "our DFT code", "caution": "Some of these results are doubtful; see the notes after them.", "values": {"volume": 43.91}, "minus_measured": {"volume": 14.49}, "volume_above_measured_percent": 49.2, "vCPU_hours": 1.3, "longest_run": "Our DFT code, BLYP relaxation (48 atoms, 2×2×2 k-mesh, 10 steps): 85 s on 16 vCPUs (Intel Xeon)"}, {"method": "PBE", "program": "VASP 6.6.1", "caution": "Some of these results are doubtful; see the notes after them.", "values": {"volume": 36.84, "a": 12.844, "c": 21.439}, "minus_measured": {"volume": 7.42, "a": 1.455, "c": -0.334}, "volume_above_measured_percent": 25.2}, {"method": "PBE", "program": "our DFT code", "caution": "Some of these results are doubtful; see the notes after them.", "values": {"volume": 36.51, "a": 12.787, "c": 21.436}, "minus_measured": {"volume": 7.09, "a": 1.398, "c": -0.337}, "volume_above_measured_percent": 24.1, "vCPU_hours": 1.0, "longest_run": "Our DFT code, PBE single point (48 atoms, 2×2×2 k-mesh, spin-polarised): 99 s on 4 vCPUs (Intel Xeon)"}, {"method": "PBEsol", "program": "our DFT code", "values": {"volume": 31.07, "a": 11.851, "c": 21.235}, "minus_measured": {"volume": 1.65, "a": 0.462, "c": -0.538}, "volume_above_measured_percent": 5.6, "vCPU_hours": 0.71, "longest_run": "Our DFT code, PBEsol single point (48 atoms, 2×2×2 k-mesh, spin-polarised): 1.7 min on 4 vCPUs (Intel Xeon)"}, {"method": "PBEsol", "program": "VASP 6.6.1", "values": {"volume": 31.13, "a": 11.86, "c": 21.248}, "minus_measured": {"volume": 1.71, "a": 0.471, "c": -0.525}, "volume_above_measured_percent": 5.8}, {"method": "revPBE", "program": "our DFT code", "caution": "Some of these results are doubtful; see the notes after them.", "values": {"volume": 42.9}, "minus_measured": {"volume": 13.48}, "volume_above_measured_percent": 45.8, "vCPU_hours": 1.1, "longest_run": "Our DFT code, revPBE single point (48 atoms, 2×2×2 k-mesh, spin-polarised): 75 s on 4 vCPUs (Intel Xeon)"}, {"method": "RPBE", "program": "our DFT code", "caution": "Some of these results are doubtful; see the notes after them.", "values": {"volume": 41.99, "a": 13.619, "c": 21.733}, "minus_measured": {"volume": 12.57, "a": 2.23, "c": -0.04}, "volume_above_measured_percent": 42.7, "vCPU_hours": 1.2, "longest_run": "Our DFT code, RPBE single point (48 atoms, 2×2×2 k-mesh, spin-polarised): 1.7 min on 4 vCPUs (Intel Xeon)"}], "GGAs with dispersion forces": [{"method": "BEEF-vdW", "program": "VASP 6.6.1", "values": {"volume": 33.8, "a": 12.159, "c": 21.948}, "minus_measured": {"volume": 4.38, "a": 0.77, "c": 0.175}, "volume_above_measured_percent": 14.9}, {"method": "optB86b-vdW", "program": "VASP 6.6.1", "values": {"volume": 28.81, "a": 11.223, "c": 21.957}, "minus_measured": {"volume": -0.61, "a": -0.166, "c": 0.184}, "volume_above_measured_percent": -2.1}, {"method": "optB88-vdW", "program": "VASP 6.6.1", "values": {"volume": 29.03, "a": 11.238, "c": 22.064}, "minus_measured": {"volume": -0.39, "a": -0.151, "c": 0.291}, "volume_above_measured_percent": -1.3}, {"method": "PBE+D3", "program": "our DFT code", "values": {"volume": 29.02, "a": 11.274, "c": 21.922}, "minus_measured": {"volume": -0.4, "a": -0.115, "c": 0.149}, "volume_above_measured_percent": -1.3, "vCPU_hours": 0.7, "longest_run": "Our DFT code, PBE+D3 single point (48 atoms, 2×2×2 k-mesh, spin-polarised): 76 s on 4 vCPUs (Intel Xeon)"}, {"method": "rev-vdW-DF2", "program": "VASP 6.6.1", "values": {"volume": 29.03, "a": 11.253, "c": 22.008}, "minus_measured": {"volume": -0.39, "a": -0.136, "c": 0.235}, "volume_above_measured_percent": -1.3}, {"method": "revPBE+D3", "program": "our DFT code", "values": {"volume": 28.18, "a": 11.099, "c": 21.96}, "minus_measured": {"volume": -1.24, "a": -0.29, "c": 0.187}, "volume_above_measured_percent": -4.2, "vCPU_hours": 0.68, "longest_run": "Our DFT code, revPBE+D3 single point (48 atoms, 2×2×2 k-mesh, spin-polarised): 1.7 min on 4 vCPUs (Intel Xeon)"}, {"method": "rVV10", "program": "VASP 6.6.1", "values": {"volume": 29.14, "a": 11.23, "c": 22.185}, "minus_measured": {"volume": -0.28, "a": -0.159, "c": 0.412}, "volume_above_measured_percent": -0.9}, {"method": "vdW-DF-cx", "program": "VASP 6.6.1", "values": {"volume": 28.96, "a": 11.296, "c": 21.791}, "minus_measured": {"volume": -0.46, "a": -0.093, "c": 0.018}, "volume_above_measured_percent": -1.5}, {"method": "vdW-DF2", "program": "VASP 6.6.1", "values": {"volume": 32.11, "a": 11.658, "c": 22.68}, "minus_measured": {"volume": 2.69, "a": 0.269, "c": 0.907}, "volume_above_measured_percent": 9.1}, {"method": "vdW-DF3-opt2", "program": "VASP 6.6.1", "values": {"volume": 28.53, "a": 11.173, "c": 21.937}, "minus_measured": {"volume": -0.89, "a": -0.216, "c": 0.164}, "volume_above_measured_percent": -3.0}], "meta-GGAs": [{"method": "LAK", "program": "VASP 6.6.1", "values": {"volume": 29.99, "a": 11.399, "c": 22.155}, "minus_measured": {"volume": 0.57, "a": 0.01, "c": 0.382}, "volume_above_measured_percent": 1.9}, {"method": "MS2", "program": "VASP 6.6.1", "values": {"volume": 32.21, "a": 12.044, "c": 21.318}, "minus_measured": {"volume": 2.79, "a": 0.655, "c": -0.455}, "volume_above_measured_percent": 9.5}, {"method": "OFR2", "program": "VASP 6.6.1", "values": {"volume": 28.85, "a": 11.319, "c": 21.612}, "minus_measured": {"volume": -0.57, "a": -0.07, "c": -0.161}, "volume_above_measured_percent": -1.9}, {"method": "revTPSS", "program": "VASP 6.6.1", "caution": "Some of these results are doubtful; see the notes after them.", "values": {"volume": 37.68, "a": 13.048, "c": 21.249}, "minus_measured": {"volume": 8.26, "a": 1.659, "c": -0.524}, "volume_above_measured_percent": 28.1}, {"method": "r²SCAN", "program": "our DFT code", "values": {"volume": 31.24, "a": 11.79, "c": 21.578}, "minus_measured": {"volume": 1.82, "a": 0.401, "c": -0.195}, "volume_above_measured_percent": 6.2, "vCPU_hours": 0.91, "longest_run": "Our DFT code, r²SCAN relaxation (48 atoms, 9 k-points, 5 steps): 43 s on 16 vCPUs (Intel Xeon)"}, {"method": "r²SCAN", "program": "VASP 6.6.1", "values": {"volume": 31.28, "a": 11.809, "c": 21.537}, "minus_measured": {"volume": 1.86, "a": 0.42, "c": -0.236}, "volume_above_measured_percent": 6.3}, {"method": "r²SCAN", "program": "ABINIT 10.8.3", "values": {"volume": 31.12, "a": 11.771, "c": 21.562}, "minus_measured": {"volume": 1.7, "a": 0.382, "c": -0.211}, "volume_above_measured_percent": 5.8}, {"method": "r²SCAN+D3", "program": "our DFT code", "values": {"volume": 28.97, "a": 11.289, "c": 21.822}, "minus_measured": {"volume": -0.45, "a": -0.1, "c": 0.049}, "volume_above_measured_percent": -1.5, "vCPU_hours": 0.84, "longest_run": "Our DFT code, r²SCAN+D3 single point with band energies (48 atoms, 2×2×2 k-mesh, bands at 20 k-points): 47 s on 16 vCPUs (Intel Xeon)"}, {"method": "r²SCAN+D4", "program": "our DFT code", "values": {"volume": 29.42, "a": 11.386, "c": 21.786}, "minus_measured": {"volume": 0.0, "a": -0.003, "c": 0.013}, "volume_above_measured_percent": 0.0, "vCPU_hours": 0.81, "longest_run": "Our DFT code, r²SCAN+D4 single point (48 atoms, 32 k-points): 33 s on 16 vCPUs (Intel Xeon)"}, {"method": "r²SCAN+rVV10", "program": "our DFT code", "values": {"volume": 28.56, "a": 11.204, "c": 21.837}, "minus_measured": {"volume": -0.86, "a": -0.185, "c": 0.064}, "volume_above_measured_percent": -2.9, "vCPU_hours": 0.58, "longest_run": "Our DFT code, r²SCAN+rVV10 single point with band energies (48 atoms, 2×2×2 k-mesh, bands at 20 k-points): 25 s on 16 vCPUs (AMD EPYC)"}, {"method": "r²SCAN-L", "program": "VASP 6.6.1", "values": {"volume": 30.67, "a": 11.65, "c": 21.695}, "minus_measured": {"volume": 1.25, "a": 0.261, "c": -0.078}, "volume_above_measured_percent": 4.3}, {"method": "SCAN", "program": "VASP 6.6.1", "values": {"volume": 30.36, "a": 11.628, "c": 21.556}, "minus_measured": {"volume": 0.94, "a": 0.239, "c": -0.217}, "volume_above_measured_percent": 3.2}], "hybrid functionals": [{"method": "B3LYP", "program": "our DFT code", "caution": "Some of these results are doubtful; see the notes after them.", "values": {"volume": 40.36, "a": 13.357, "c": 21.716}, "minus_measured": {"volume": 10.94, "a": 1.968, "c": -0.057}, "volume_above_measured_percent": 37.2, "vCPU_hours": 3.8, "longest_run": "Our DFT code, B3LYP relaxation (48 atoms, 4 k-points, 8 steps): 2.3 min on 32 vCPUs (AMD EPYC)"}, {"method": "HSE06", "program": "our DFT code", "caution": "Some of these results are doubtful; see the notes after them.", "values": {"volume": 35.72, "a": 12.669, "c": 21.363}, "minus_measured": {"volume": 6.3, "a": 1.28, "c": -0.41}, "volume_above_measured_percent": 21.4, "vCPU_hours": 2.4, "longest_run": "Our DFT code, HSE06 relaxation (48 atoms, 4 k-points, 6 steps): 83 s on 32 vCPUs (AMD EPYC)"}, {"method": "HSE06", "program": "VASP 6.6.1", "caution": "Some of these results are doubtful; see the notes after them.", "values": {"volume": 35.06, "a": 12.547, "c": 21.378}, "minus_measured": {"volume": 5.64, "a": 1.158, "c": -0.395}, "volume_above_measured_percent": 19.2}, {"method": "HSE06+D3", "program": "our DFT code", "values": {"volume": 28.41, "a": 11.207, "c": 21.715}, "minus_measured": {"volume": -1.01, "a": -0.182, "c": -0.058}, "volume_above_measured_percent": -3.4, "vCPU_hours": 1.5, "longest_run": "Our DFT code, HSE06+D3 relaxation (48 atoms, 4 k-points, 4 steps): 52 s on 32 vCPUs (Intel Xeon)"}, {"method": "HSEsol", "program": "our DFT code", "values": {"volume": 31.73, "a": 11.985, "c": 21.205}, "minus_measured": {"volume": 2.31, "a": 0.596, "c": -0.568}, "volume_above_measured_percent": 7.8, "vCPU_hours": 24, "longest_run": "Our DFT code, HSEsol relaxation (48 atoms, 4 k-points, 8 steps): 39 min on 32 vCPUs (Intel Xeon)"}, {"method": "PBE0", "program": "our DFT code", "caution": "Some of these results are doubtful; see the notes after them.", "values": {"volume": 35.62, "a": 12.664, "c": 21.322}, "minus_measured": {"volume": 6.2, "a": 1.275, "c": -0.451}, "volume_above_measured_percent": 21.1, "vCPU_hours": 3.5, "longest_run": "Our DFT code, PBE0 relaxation (48 atoms, 4 k-points, 6 steps): 1.7 min on 32 vCPUs (AMD EPYC)"}, {"method": "r²SCAN0", "program": "our DFT code", "values": {"volume": 31.26, "a": 11.801, "c": 21.549}, "minus_measured": {"volume": 1.84, "a": 0.412, "c": -0.224}, "volume_above_measured_percent": 6.3, "vCPU_hours": 3.5, "longest_run": "Our DFT code, r²SCAN0 relaxation (48 atoms, 4 k-points, 3 steps): 4.2 min on 32 vCPUs (Intel Xeon)"}, {"method": "r²SCANh", "program": "our DFT code", "values": {"volume": 31.26, "a": 11.801, "c": 21.55}, "minus_measured": {"volume": 1.84, "a": 0.412, "c": -0.223}, "volume_above_measured_percent": 6.3, "vCPU_hours": 3.5, "longest_run": "Our DFT code, r²SCANh relaxation (48 atoms, 4 k-points, 3 steps): 3.1 min on 32 vCPUs (Intel Xeon)"}]}, "notes_on_the_results": {"notes_on_several_methods": [{"methods": ["BLYP", "PBE", "revPBE", "RPBE", "revTPSS", "B3LYP", "HSE06", "PBE0"], "note": "Its relaxation moved far from the starting structure, so its bonding may differ from the real crystal's."}]}}